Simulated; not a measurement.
{"formula": "ZrNi", "space_group": "Cmcm", "property": "formation and cohesive energy", "units": {"formation energy": "eV per atom", "cohesive energy": "eV per atom"}, "notes": ["A measured enthalpy of formation is usually for about 298 K, and from the elements in their standard states. It includes zero-point motion and the heat that the compound and its elements take up from 0 K, which a calculated formation energy leaves out.", "The measured volume is a single paper's, mostly at room temperature, and other papers' can differ from it by 1 or 2%.", "The starting structure is a measured one from the Crystallography Open Database, with 4 atoms in the primitive cell.", "A method without structure_from relaxed the crystal itself. Its time sums all of its runs on this crystal, with any search of magnetic orders. A method with structure_from starts from that ground state, whose runs its time leaves out, and so does one with relaxed_again_from, which then relaxes the crystal by its own method. Runs on elements and free atoms, which many crystals share, are mostly left out too. Machines differ, so like runs' times can differ severalfold. K-points are counted before symmetry."], "notes_on_several_methods": [{"methods": ["B3LYP", "HSE06", "HSE06+D3", "HSEsol", "PBE0", "r²SCAN0", "r²SCANh"], "note": "Elemental Ni's magnetic order and energy are in doubt, since its d orbitals have several states. In our tests in HSE06, a ferromagnet of lower symmetry lay 0.05 eV per atom below the cubic one that was compared."}], "measured": [{"quantity": "enthalpy of formation", "value": -0.523, "conditions": "give or take 0.016, by direct synthesis calorimetry, taken here to be of the form with space group Cmcm", "source": "Guo and Kleppa, Journal of Alloys and Compounds, 1998"}, {"quantity": "cohesive energy", "value": 5.86, "conditions": "as an enthalpy, which we made from the first enthalpy of formation above and the elements' measured enthalpies of atomisation at 298 K", "source": "for the elements, McBride et al., NASA Glenn Coefficients for Calculating Thermodynamic Properties of Individual Species, 2002", "remark": "Vibrations, and the free atoms' spin–orbit coupling, usually put such a value below the cohesive energy that is calculated without them, most of all with light or with heavy elements."}], "calculated": {"learned potentials": [{"method": "MACE-MPA-0 (a learned potential that was trained on PBE), at its own relaxed structure and not DFT's", "program": "UPET 0.3.1; MACE 0.3.16; ASE 3.30", "values": {"formation energy": -0.454}, "minus_measured": {"formation energy": 0.069}, "vCPU_hours": 0.62, "longest_run": "The learned potentials MACE-MPA-0, PET-MAD, PET-OMat and PET-OMATPES, relaxation in each (68 atoms): 83 s on 4 vCPUs (Intel Xeon)", "time_is_shared_with": ["PET-OMATPES", "PET-OMat"]}, {"method": "PET-OMat (a learned potential that was trained on PBE), at its own relaxed structure and not DFT's", "program": "UPET 0.3.1; MACE 0.3.16; ASE 3.30", "values": {"formation energy": -0.476}, "minus_measured": {"formation energy": 0.047}, "vCPU_hours": 0.62, "longest_run": "The learned potentials MACE-MPA-0, PET-MAD, PET-OMat and PET-OMATPES, relaxation in each (68 atoms): 83 s on 4 vCPUs (Intel Xeon)", "time_is_shared_with": ["PET-OMATPES", "MACE-MPA-0"]}, {"method": "PET-OMATPES (a learned potential that was trained on r²SCAN), at its own relaxed structure and not DFT's", "program": "UPET 0.3.1; MACE 0.3.16; ASE 3.30", "values": {"formation energy": -0.457}, "minus_measured": {"formation energy": 0.066}, "vCPU_hours": 0.62, "longest_run": "The learned potentials MACE-MPA-0, PET-MAD, PET-OMat and PET-OMATPES, relaxation in each (68 atoms): 83 s on 4 vCPUs (Intel Xeon)", "time_is_shared_with": ["PET-OMat", "MACE-MPA-0"]}], "the local density approximation": [{"method": "LDA", "program": "our DFT code", "notes": ["Its PAW files were made for PBE, and in tests two programs' LDA formation energies typically differed by 0.01 eV per atom, and by 0.02 in oxides."], "values": {"formation energy": -0.487}, "minus_measured": {"formation energy": 0.036}, "volume_above_measured_percent": -5.6, "vCPU_hours": 0.43, "longest_run": "Our DFT code, LDA single point (8 atoms, 288 k-points, spin-polarised, light settings): 67 s on 4 vCPUs (Intel Xeon)"}], "GGAs": [{"method": "BLYP", "program": "our DFT code", "values": {"formation energy": -0.537}, "minus_measured": {"formation energy": -0.014}, "volume_above_measured_percent": 4.8, "vCPU_hours": 0.39, "longest_run": "Our DFT code, BLYP relaxation (4 atoms, 3,000 k-points, 7 steps): 31 s on 16 vCPUs (AMD EPYC)"}, {"method": "PBE", "program": "VASP 6.6.1", "values": {"formation energy": -0.479}, "minus_measured": {"formation energy": 0.044}, "volume_above_measured_percent": 1.0}, {"method": "PBE", "program": "our DFT code", "values": {"formation energy": -0.476}, "minus_measured": {"formation energy": 0.047}, "volume_above_measured_percent": 0.9, "vCPU_hours": 0.4, "longest_run": "Our DFT code, PBE single point (8 atoms, 240 k-points, spin-polarised, light settings): 63 s on 4 vCPUs (Intel Xeon)"}, {"method": "PBEsol", "program": "our DFT code", "values": {"formation energy": -0.476}, "minus_measured": {"formation energy": 0.047}, "volume_above_measured_percent": -3.0, "vCPU_hours": 0.28, "longest_run": "Our DFT code, PBEsol single point (8 atoms, 240 k-points, spin-polarised, light settings): 23 s on 4 vCPUs (Intel Xeon)"}, {"method": "PBEsol", "program": "VASP 6.6.1", "values": {"formation energy": -0.48}, "minus_measured": {"formation energy": 0.043}, "volume_above_measured_percent": -2.9}, {"method": "revPBE", "program": "our DFT code", "values": {"formation energy": -0.469}, "minus_measured": {"formation energy": 0.054}, "volume_above_measured_percent": 2.6, "vCPU_hours": 0.3, "longest_run": "Our DFT code, revPBE single point (8 atoms, 240 k-points, spin-polarised, light settings): 53 s on 4 vCPUs (Intel Xeon)"}, {"method": "RPBE", "program": "our DFT code", "values": {"formation energy": -0.466}, "minus_measured": {"formation energy": 0.057}, "volume_above_measured_percent": 3.3, "vCPU_hours": 0.3, "longest_run": "Our DFT code, RPBE single point (8 atoms, 240 k-points, spin-polarised, light settings): 53 s on 4 vCPUs (Intel Xeon)"}], "GGAs with dispersion forces": [{"method": "BEEF-vdW", "program": "VASP 6.6.1", "values": {"formation energy": -0.465}, "minus_measured": {"formation energy": 0.058}, "volume_above_measured_percent": 1.9}, {"method": "optB86b-vdW", "program": "VASP 6.6.1", "values": {"formation energy": -0.495}, "minus_measured": {"formation energy": 0.028}, "volume_above_measured_percent": -1.3}, {"method": "optB88-vdW", "program": "VASP 6.6.1", "values": {"formation energy": -0.519}, "minus_measured": {"formation energy": 0.004}, "volume_above_measured_percent": 0.2}, {"method": "PBE+D3", "program": "our DFT code", "values": {"formation energy": -0.476}, "minus_measured": {"formation energy": 0.047}, "volume_above_measured_percent": -2.5, "vCPU_hours": 0.34, "longest_run": "Our DFT code, PBE+D3 relaxation (4 atoms, 3,300 k-points, 7 steps): 34 s on 16 vCPUs (AMD EPYC)"}, {"method": "rev-vdW-DF2", "program": "VASP 6.6.1", "values": {"formation energy": -0.503}, "minus_measured": {"formation energy": 0.02}, "volume_above_measured_percent": -1.0}, {"method": "revPBE+D3", "program": "our DFT code", "values": {"formation energy": -0.462}, "minus_measured": {"formation energy": 0.061}, "volume_above_measured_percent": -3.9, "vCPU_hours": 0.38, "longest_run": "Our DFT code, revPBE+D3 single point (8 atoms, 240 k-points, spin-polarised, light settings): 50 s on 4 vCPUs (Intel Xeon)"}, {"method": "rVV10", "program": "VASP 6.6.1", "values": {"formation energy": -0.47}, "minus_measured": {"formation energy": 0.053}, "volume_above_measured_percent": 2.5}, {"method": "vdW-DF-cx", "program": "VASP 6.6.1", "values": {"formation energy": -0.488}, "minus_measured": {"formation energy": 0.035}, "volume_above_measured_percent": -2.4}, {"method": "vdW-DF2", "program": "VASP 6.6.1", "values": {"formation energy": -0.519}, "minus_measured": {"formation energy": 0.004}, "volume_above_measured_percent": 7.2}, {"method": "vdW-DF3-opt2", "program": "VASP 6.6.1", "values": {"formation energy": -0.505}, "minus_measured": {"formation energy": 0.018}, "volume_above_measured_percent": -1.3}, {"method": "BEEF-vdW, with its ensemble's spread", "program": "VASP 6.6.1", "relaxed_again_from": "r²SCAN", "uncertainty_of_the_calculation": {"formation energy": 0.07}, "values": {"formation energy": -0.465}, "minus_measured": {"formation energy": 0.058}}], "meta-GGAs": [{"method": "LAK", "program": "VASP 6.6.1", "values": {"formation energy": -0.369}, "minus_measured": {"formation energy": 0.154}, "volume_above_measured_percent": 4.3}, {"method": "MS2", "program": "VASP 6.6.1", "values": {"formation energy": -0.441}, "minus_measured": {"formation energy": 0.082}, "volume_above_measured_percent": -1.7}, {"method": "revTPSS", "program": "VASP 6.6.1", "notes": ["In our tests this functional took one or more elements, which it isn't run on, to energies that seem too low by over 0.1 eV per atom. A compound could do the same."], "values": {"formation energy": -0.44}, "minus_measured": {"formation energy": 0.083}, "volume_above_measured_percent": -2.3}, {"method": "r²SCAN", "program": "our DFT code", "notes": ["Its formation energy is from ω-Zr (space group P6/mmm, lower in r²SCAN than its usual form) and ferromagnetic fcc Ni (space group Fm-3m)."], "values": {"formation energy": -0.456, "cohesive energy": 5.63}, "minus_measured": {"formation energy": 0.067, "cohesive energy": -0.23}, "volume_above_measured_percent": -0.6, "vCPU_hours": 0.6, "longest_run": "Our DFT code, r²SCAN single point (4 atoms, 480 k-points, spin-polarised, light settings): 71 s on 4 vCPUs (Intel Xeon)"}, {"method": "r²SCAN", "program": "VASP 6.6.1", "notes": ["Its formation energy is from ω-Zr (space group P6/mmm, lower in r²SCAN than its usual form) and ferromagnetic fcc Ni (space group Fm-3m)."], "values": {"formation energy": -0.456, "cohesive energy": 5.61}, "minus_measured": {"formation energy": 0.067, "cohesive energy": -0.25}, "volume_above_measured_percent": -0.6}, {"method": "r²SCAN", "program": "ABINIT 10.8.3", "notes": ["Its formation energy is from ω-Zr (space group P6/mmm, lower in r²SCAN than its usual form) and ferromagnetic fcc Ni (space group Fm-3m)."], "values": {"formation energy": -0.464}, "minus_measured": {"formation energy": 0.059}, "volume_above_measured_percent": -0.5}, {"method": "r²SCAN+D3", "program": "our DFT code", "values": {"formation energy": -0.455}, "minus_measured": {"formation energy": 0.068}, "volume_above_measured_percent": -2.2, "vCPU_hours": 0.62, "longest_run": "Our DFT code, r²SCAN+D3 relaxation (4 atoms, 576 k-points, 7 steps): 74 s on 4 vCPUs (Intel Xeon)"}, {"method": "r²SCAN+D4", "program": "our DFT code", "values": {"formation energy": -0.44}, "minus_measured": {"formation energy": 0.083}, "volume_above_measured_percent": -1.2, "vCPU_hours": 0.58, "longest_run": "Our DFT code, r²SCAN+D4 single point (8 atoms, 240 k-points, spin-polarised, light settings): 48 s on 4 vCPUs (AMD EPYC)"}, {"method": "r²SCAN+rVV10", "program": "our DFT code", "values": {"formation energy": -0.451, "cohesive energy": 5.9}, "minus_measured": {"formation energy": 0.072, "cohesive energy": 0.04}, "volume_above_measured_percent": -1.6, "vCPU_hours": 0.65, "longest_run": "Our DFT code, r²SCAN+rVV10 relaxation (4 atoms, 3,300 k-points, 9 steps): 41 s on 16 vCPUs (AMD EPYC)", "notes_on_the_results": {"notes": ["Its formation energy is from ω-Zr (space group P6/mmm, lower in r²SCAN+rVV10 than its usual form) and ferromagnetic fcc Ni (space group Fm-3m)."]}}, {"method": "r²SCAN-L", "program": "VASP 6.6.1", "notes": ["In our tests this functional took one or more elements, which it isn't run on, to energies that seem too low by over 0.1 eV per atom. A compound could do the same."], "values": {"formation energy": -0.461}, "minus_measured": {"formation energy": 0.062}, "volume_above_measured_percent": 0.6}], "hybrid functionals": [{"method": "B3LYP", "program": "our DFT code", "values": {"formation energy": -0.536}, "minus_measured": {"formation energy": -0.013}, "volume_above_measured_percent": 1.9, "vCPU_hours": 4.8, "longest_run": "Our DFT code, B3LYP relaxation (4 atoms, 384 k-points, 7 steps): 6.7 min on 16 vCPUs (AMD EPYC)"}, {"method": "HSE06", "program": "our DFT code", "values": {"formation energy": -0.445}, "minus_measured": {"formation energy": 0.078}, "volume_above_measured_percent": -1.3, "vCPU_hours": 3.3, "longest_run": "Our DFT code, HSE06 single point (4 atoms, 384 k-points, spin-polarised): 3.3 min on 16 vCPUs (AMD EPYC)", "notes_on_the_results": {"notes": ["Its formation energy is from hcp Zr (space group P6_3/mmc) and fcc Ni (space group Fm-3m, antiferromagnetic in the lowest state that our search found in HSE06, unlike the real metal)."]}}, {"method": "HSE06+D3", "program": "our DFT code", "values": {"formation energy": -0.467}, "minus_measured": {"formation energy": 0.056}, "volume_above_measured_percent": -5.8, "vCPU_hours": 5.5, "longest_run": "Our DFT code, HSE06+D3 relaxation (4 atoms, 384 k-points, 6 steps): 12 min on 16 vCPUs (Intel Xeon)"}, {"method": "HSEsol", "program": "our DFT code", "values": {"formation energy": -0.467}, "minus_measured": {"formation energy": 0.056}, "volume_above_measured_percent": -3.8, "vCPU_hours": 4.3, "longest_run": "Our DFT code, HSEsol relaxation (4 atoms, 384 k-points, 6 steps): 8.5 min on 16 vCPUs (Intel Xeon)"}, {"method": "PBE0", "program": "our DFT code", "values": {"formation energy": -0.448}, "minus_measured": {"formation energy": 0.075}, "volume_above_measured_percent": -1.3, "vCPU_hours": 3.6, "longest_run": "Our DFT code, PBE0 single point (4 atoms, 384 k-points, spin-polarised): 4.3 min on 16 vCPUs (Intel Xeon)", "notes_on_the_results": {"notes": ["Its formation energy is from hcp Zr (space group P6_3/mmc) and fcc Ni (space group Fm-3m, antiferromagnetic in the lowest state that our search found in PBE0, unlike the real metal)."]}}, {"method": "r²SCAN0", "program": "our DFT code", "values": {"formation energy": -0.356}, "minus_measured": {"formation energy": 0.167}, "volume_above_measured_percent": -2.0, "vCPU_hours": 4.3, "longest_run": "Our DFT code, r²SCAN0 relaxation (4 atoms, 384 k-points, 6 steps): 6.6 min on 16 vCPUs (Intel Xeon)", "notes_on_the_results": {"notes": ["Its formation energy is from ω-Zr (space group P6/mmm; r²SCAN0 puts this form 18 meV per atom lower than hcp Zr) and fcc Ni (space group Fm-3m, antiferromagnetic in the lowest state that our search found in r²SCAN0, unlike the real metal)."]}}, {"method": "r²SCANh", "program": "our DFT code", "values": {"formation energy": -0.455}, "minus_measured": {"formation energy": 0.068}, "volume_above_measured_percent": -1.3, "vCPU_hours": 4.3, "longest_run": "Our DFT code, r²SCANh relaxation (4 atoms, 384 k-points, 5 steps): 6.2 min on 16 vCPUs (Intel Xeon)"}], "the RPA": [{"method": "RPA", "program": "VASP 6.6.1", "structure_from": "r²SCAN", "qualified_as": {"formation energy": "from hcp Zr"}, "uncertainty_of_the_calculation": {"formation energy": 0.04, "cohesive energy": 0.33}, "notes": ["The RPA's orbitals, r²SCAN's and not PBEsol's, were chosen here partly because they matched measured energies and volumes slightly better, in tests that may have included this crystal."], "values": {"formation energy": -0.44, "cohesive energy": 5.54}, "minus_measured": {"formation energy": 0.08, "cohesive energy": -0.32}}]}, "without_a_value": [{"methods": ["AM05 in VASP"], "why": "It ran, and gave no value of this that we count. Its report says: Elemental Zr couldn't be calculated in AM05, so there is no formation energy."}, {"methods": ["PBE+U in our DFT code"], "why": "Our set-up doesn't run it: PBE+U's Hubbard U and elements' energies were fitted to oxides, and don't hold in an alloy."}, {"methods": ["SCAN in VASP"], "why": "Our set-up doesn't run it."}, {"methods": ["OFR2 in VASP"], "why": "It gave no result. The electrons did not reach self-consistency."}, {"methods": ["AFQMC on cohesion, on r²SCAN in our DFT code"], "why": "Our set-up doesn't run it: This set-up of AFQMC has no energy for a free atom of Ni."}, {"methods": ["diffusion Monte Carlo on cohesion, on r²SCAN in our DFT code"], "why": "Our set-up doesn't run it: As it's set up here, diffusion Monte Carlo takes only an insulator without moments, and this crystal isn't one."}]}